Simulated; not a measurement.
{"formula": "NiCl2", "space_group": "R-3m", "property": "formation and cohesive energy", "units": {"formation energy": "eV per atom", "cohesive energy": "eV per atom"}, "notes": ["A measured enthalpy of formation is usually for about 298 K, and from the elements in their standard states. It includes zero-point motion and the heat that the compound and its elements take up from 0 K, which a calculated formation energy leaves out.", "The measured volume is a single paper's, mostly at room temperature, and other papers' can differ from it by 1 or 2%.", "The starting structure is a measured one from the Crystallography Open Database, with 3 atoms in the primitive cell.", "The ground states with a U are in r²SCAN+U+rVV10 (U = 2.4 eV on Ni) and PBE+U (U = 6.2 eV on Ni).", "Each ground state has the lowest of a few collinear magnetic orders, which needn't be the real crystal's.", "A method without structure_from relaxed the crystal itself. Its time sums all of its runs on this crystal, with any search of magnetic orders. A method with structure_from starts from that ground state, whose runs its time leaves out, and so does one with relaxed_again_from, which then relaxes the crystal by its own method. Runs on elements and free atoms, which many crystals share, are mostly left out too. Machines differ, so like runs' times can differ severalfold. K-points are counted before symmetry."], "notes_on_several_methods": [{"methods": ["B3LYP", "HSE06", "HSE06+D3", "HSEsol", "PBE0", "r²SCAN0", "r²SCANh"], "note": "Elemental Ni's magnetic order and energy are in doubt, since its d orbitals have several states. In our tests in HSE06, a ferromagnet of lower symmetry lay 0.05 eV per atom below the cubic one that was compared."}], "caution": "Some of these results are doubtful; see the notes after them.", "measured": [{"quantity": "enthalpy of formation", "value": -1.053, "conditions": "at 298 K, from the JANAF thermochemical tables, taken here to be of the form with space group R-3m", "source": "quoted by the NIST Chemistry WebBook"}, {"quantity": "cohesive energy", "value": 3.38, "conditions": "as an enthalpy, which we made from the first enthalpy of formation above and the elements' measured enthalpies of atomisation at 298 K", "source": "for the elements, McBride et al., NASA Glenn Coefficients for Calculating Thermodynamic Properties of Individual Species, 2002; Cox et al., CODATA Key Values for Thermodynamics, 1989", "remark": "Vibrations, and the free atoms' spin–orbit coupling, usually put such a value below the cohesive energy that is calculated without them, most of all with light or with heavy elements."}], "calculated": {"learned potentials": [{"method": "MACE-MPA-0 (a learned potential that was trained on PBE), at its own relaxed structure and not DFT's", "program": "UPET 0.3.1; MACE 0.3.16; ASE 3.30", "values": {"formation energy": -0.594}, "minus_measured": {"formation energy": 0.459}, "vCPU_hours": 0.37, "longest_run": "The learned potentials MACE-MPA-0, PET-MAD, PET-OMat and PET-OMATPES, relaxation in each (14 atoms): 61 s on 4 vCPUs (AMD EPYC)", "time_is_shared_with": ["PET-OMATPES", "PET-OMat"]}, {"method": "PET-OMat (a learned potential that was trained on PBE), at its own relaxed structure and not DFT's", "program": "UPET 0.3.1; MACE 0.3.16; ASE 3.30", "values": {"formation energy": -0.624}, "minus_measured": {"formation energy": 0.429}, "vCPU_hours": 0.37, "longest_run": "The learned potentials MACE-MPA-0, PET-MAD, PET-OMat and PET-OMATPES, relaxation in each (14 atoms): 61 s on 4 vCPUs (AMD EPYC)", "time_is_shared_with": ["PET-OMATPES", "MACE-MPA-0"]}, {"method": "PET-OMATPES (a learned potential that was trained on r²SCAN), at its own relaxed structure and not DFT's", "program": "UPET 0.3.1; MACE 0.3.16; ASE 3.30", "values": {"formation energy": -1.06}, "minus_measured": {"formation energy": -0.007}, "vCPU_hours": 0.37, "longest_run": "The learned potentials MACE-MPA-0, PET-MAD, PET-OMat and PET-OMATPES, relaxation in each (14 atoms): 61 s on 4 vCPUs (AMD EPYC)", "time_is_shared_with": ["PET-OMat", "MACE-MPA-0"]}], "the local density approximation": [{"method": "LDA", "program": "our DFT code", "notes": ["Its PAW files were made for PBE, and in tests two programs' LDA formation energies typically differed by 0.01 eV per atom, and by 0.02 in oxides."], "values": {"formation energy": -0.764}, "minus_measured": {"formation energy": 0.289}, "volume_above_measured_percent": -12.2, "magnetic_order": "antiferromagnetic", "vCPU_hours": 0.19, "longest_run": "Our DFT code, LDA relaxation (3 atoms, 338 k-points, spin-polarised, 10 steps): 49 s on 4 vCPUs (AMD EPYC)"}], "GGAs": [{"method": "BLYP", "program": "our DFT code", "caution": "Some of these results are doubtful; see the notes after them.", "values": {"formation energy": -0.701}, "minus_measured": {"formation energy": 0.352}, "volume_above_measured_percent": 86.1, "magnetic_order": "ferromagnetic, undecided", "vCPU_hours": 0.39, "longest_run": "Our DFT code, BLYP relaxation, unconverged (3 atoms, 196 k-points, spin-polarised, 30 steps): 59 s on 4 vCPUs (AMD EPYC)"}, {"method": "PBE", "program": "VASP 6.6.1", "values": {"formation energy": -0.67}, "minus_measured": {"formation energy": 0.383}, "volume_above_measured_percent": 16.1, "magnetic_order": "ferromagnetic, undecided"}, {"method": "PBE", "program": "our DFT code", "values": {"formation energy": -0.676}, "minus_measured": {"formation energy": 0.377}, "volume_above_measured_percent": 15.7, "magnetic_order": "antiferromagnetic, undecided", "vCPU_hours": 0.22, "longest_run": "Our DFT code, PBE relaxation (6 atoms, 100 k-points, spin-polarised, 13 steps): 56 s on 4 vCPUs (Intel Xeon)"}, {"method": "PBEsol", "program": "our DFT code", "values": {"formation energy": -0.675}, "minus_measured": {"formation energy": 0.378}, "volume_above_measured_percent": -0.3, "magnetic_order": "antiferromagnetic", "vCPU_hours": 0.23, "longest_run": "Our DFT code, PBEsol relaxation (6 atoms, 361 k-points, spin-polarised, 11 steps): 1.8 min on 4 vCPUs (AMD EPYC)"}, {"method": "PBEsol", "program": "VASP 6.6.1", "values": {"formation energy": -0.667}, "minus_measured": {"formation energy": 0.386}, "volume_above_measured_percent": 0.4, "magnetic_order": "antiferromagnetic, undecided"}, {"method": "revPBE", "program": "our DFT code", "caution": "Some of these results are doubtful; see the notes after them.", "values": {"formation energy": -0.606}, "minus_measured": {"formation energy": 0.447}, "volume_above_measured_percent": 40.8, "magnetic_order": "ferromagnetic, undecided", "vCPU_hours": 0.17, "longest_run": "Our DFT code, revPBE relaxation (3 atoms, 196 k-points, spin-polarised, 22 steps): 39 s on 4 vCPUs (AMD EPYC)"}, {"method": "RPBE", "program": "our DFT code", "caution": "Some of these results are doubtful; see the notes after them.", "values": {"formation energy": -0.62}, "minus_measured": {"formation energy": 0.433}, "volume_above_measured_percent": 29.3, "magnetic_order": "ferromagnetic, undecided", "vCPU_hours": 0.14, "longest_run": "Our DFT code, RPBE relaxation (6 atoms, 289 k-points, spin-polarised, 2 steps): 17 s on 4 vCPUs (AMD EPYC)"}], "GGAs with dispersion forces": [{"method": "BEEF-vdW", "program": "VASP 6.6.1", "values": {"formation energy": -0.774}, "minus_measured": {"formation energy": 0.279}, "volume_above_measured_percent": 6.8, "magnetic_order": "antiferromagnetic"}, {"method": "optB86b-vdW", "program": "VASP 6.6.1", "values": {"formation energy": -0.806}, "minus_measured": {"formation energy": 0.247}, "volume_above_measured_percent": -4.4, "magnetic_order": "antiferromagnetic"}, {"method": "optB88-vdW", "program": "VASP 6.6.1", "values": {"formation energy": -0.859}, "minus_measured": {"formation energy": 0.194}, "volume_above_measured_percent": -2.6, "magnetic_order": "antiferromagnetic"}, {"method": "PBE+D3", "program": "our DFT code", "caution": "Some of these results are doubtful; see the notes after them.", "values": {"formation energy": -0.74}, "minus_measured": {"formation energy": 0.313}, "volume_above_measured_percent": -3.7, "magnetic_order": "antiferromagnetic", "vCPU_hours": 0.14, "longest_run": "Our DFT code, PBE+D3 single point with band energies (6 atoms, 392 k-points, bands at 60 k-points, spin-polarised): 41 s on 4 vCPUs (AMD EPYC)", "notes_on_the_results": {"notes": ["D3's coefficients change steeply with this crystal's size, which may have given it a false cell, energy, modulus or magnetic order."]}}, {"method": "rev-vdW-DF2", "program": "VASP 6.6.1", "values": {"formation energy": -0.775}, "minus_measured": {"formation energy": 0.278}, "volume_above_measured_percent": -4.0, "magnetic_order": "antiferromagnetic"}, {"method": "revPBE+D3", "program": "our DFT code", "caution": "Some of these results are doubtful; see the notes after them.", "values": {"formation energy": -0.724}, "minus_measured": {"formation energy": 0.329}, "volume_above_measured_percent": -5.3, "magnetic_order": "antiferromagnetic", "vCPU_hours": 0.13, "longest_run": "Our DFT code, revPBE+D3 relaxation (6 atoms, 432 k-points, spin-polarised, 6 steps): 29 s on 4 vCPUs (AMD EPYC)", "notes_on_the_results": {"notes": ["D3's coefficients change steeply with this crystal's size, which may have given it a false cell, energy, modulus or magnetic order."]}}, {"method": "rVV10", "program": "VASP 6.6.1", "values": {"formation energy": -0.845}, "minus_measured": {"formation energy": 0.208}, "volume_above_measured_percent": -1.8, "magnetic_order": "antiferromagnetic"}, {"method": "vdW-DF-cx", "program": "VASP 6.6.1", "values": {"formation energy": -0.753}, "minus_measured": {"formation energy": 0.3}, "volume_above_measured_percent": -4.7, "magnetic_order": "antiferromagnetic"}, {"method": "vdW-DF2", "program": "VASP 6.6.1", "values": {"formation energy": -0.917}, "minus_measured": {"formation energy": 0.136}, "volume_above_measured_percent": 7.1, "magnetic_order": "antiferromagnetic"}, {"method": "vdW-DF3-opt2", "program": "VASP 6.6.1", "values": {"formation energy": -0.801}, "minus_measured": {"formation energy": 0.252}, "volume_above_measured_percent": -5.4, "magnetic_order": "antiferromagnetic"}, {"method": "BEEF-vdW, with its ensemble's spread", "program": "VASP 6.6.1", "relaxed_again_from": "r²SCAN+U+rVV10", "magnetic_order_of_its_ground_state": "antiferromagnetic", "uncertainty_of_the_calculation": {"formation energy": 0.18}, "values": {"formation energy": -0.774}, "minus_measured": {"formation energy": 0.279}}], "meta-GGAs": [{"method": "LAK", "program": "VASP 6.6.1", "values": {"formation energy": -1.307}, "minus_measured": {"formation energy": -0.254}, "volume_above_measured_percent": 2.9, "magnetic_order": "ferromagnetic, undecided"}, {"method": "MS2", "program": "VASP 6.6.1", "values": {"formation energy": -0.977}, "minus_measured": {"formation energy": 0.076}, "volume_above_measured_percent": 5.5, "magnetic_order": "ferromagnetic, undecided"}, {"method": "revTPSS", "program": "VASP 6.6.1", "notes": ["In our tests this functional took one or more elements, which it isn't run on, to energies that seem too low by over 0.1 eV per atom. A compound could do the same."], "caution": "Some of these results are doubtful; see the notes after them.", "values": {"formation energy": -0.667}, "minus_measured": {"formation energy": 0.386}, "volume_above_measured_percent": 23.2, "magnetic_order": "ferromagnetic, undecided"}, {"method": "r²SCAN", "program": "our DFT code", "values": {"formation energy": -1.073, "cohesive energy": 3.49}, "minus_measured": {"formation energy": -0.02, "cohesive energy": 0.11}, "volume_above_measured_percent": 2.5, "magnetic_order": "antiferromagnetic", "vCPU_hours": 0.23, "longest_run": "Our DFT code, r²SCAN relaxation (3 atoms, 196 k-points, spin-polarised, 10 steps): 22 s on 4 vCPUs (AMD EPYC)"}, {"method": "r²SCAN", "program": "VASP 6.6.1", "values": {"formation energy": -1.072, "cohesive energy": 3.47}, "minus_measured": {"formation energy": -0.019, "cohesive energy": 0.09}, "volume_above_measured_percent": 2.6, "magnetic_order": "ferromagnetic, undecided"}, {"method": "r²SCAN", "program": "ABINIT 10.8.3", "values": {"formation energy": -1.083}, "minus_measured": {"formation energy": -0.03}, "volume_above_measured_percent": 3.7, "magnetic_order": "antiferromagnetic"}, {"method": "r²SCAN+D3", "program": "our DFT code", "values": {"formation energy": -1.107}, "minus_measured": {"formation energy": -0.054}, "volume_above_measured_percent": -2.9, "magnetic_order": "antiferromagnetic", "vCPU_hours": 0.28, "longest_run": "Our DFT code, r²SCAN+D3 single point with band energies (6 atoms, 392 k-points, bands at 60 k-points, spin-polarised): 27 s on 4 vCPUs (Intel Xeon)"}, {"method": "r²SCAN+D4", "program": "our DFT code", "values": {"formation energy": -1.112}, "minus_measured": {"formation energy": -0.059}, "volume_above_measured_percent": -2.0, "magnetic_order": "antiferromagnetic", "vCPU_hours": 0.26, "longest_run": "Our DFT code, r²SCAN+D4 single point with band energies (6 atoms, 392 k-points, bands at 47 k-points, spin-polarised): 45 s on 4 vCPUs (AMD EPYC)"}, {"method": "r²SCAN+rVV10", "program": "our DFT code", "values": {"formation energy": -1.13, "cohesive energy": 3.64}, "minus_measured": {"formation energy": -0.077, "cohesive energy": 0.26}, "volume_above_measured_percent": -3.4, "magnetic_order": "antiferromagnetic", "vCPU_hours": 0.37, "longest_run": "Our DFT code, r²SCAN+rVV10 relaxation (3 atoms, 196 k-points, spin-polarised, 9 steps): 38 s on 4 vCPUs (AMD EPYC)"}, {"method": "r²SCAN-L", "program": "VASP 6.6.1", "notes": ["In our tests this functional took one or more elements, which it isn't run on, to energies that seem too low by over 0.1 eV per atom. A compound could do the same."], "values": {"formation energy": -0.959}, "minus_measured": {"formation energy": 0.094}, "volume_above_measured_percent": 2.8, "magnetic_order": "ferromagnetic, undecided"}], "functionals with a Hubbard U": [{"method": "PBE+U", "program": "our DFT code", "is_fitted_to_such_measurements": true, "notes": ["The reference energies of O₂, F₂, Cl₂ and each metal with a U, and most values of U, were fitted to measured formation enthalpies, which may have included this crystal's."], "caution": "Some of these results are doubtful; see the notes after them.", "values": {"formation energy": -1.037}, "minus_measured": {"formation energy": 0.016}, "volume_above_measured_percent": 20.8, "magnetic_order": "ferromagnetic, undecided", "vCPU_hours": 0.15, "longest_run": "Our DFT code, PBE+U relaxation (3 atoms, 196 k-points, spin-polarised, 14 steps): 21 s on 4 vCPUs (AMD EPYC)"}, {"method": "r²SCAN+U+rVV10", "program": "our DFT code", "is_fitted_to_such_measurements": true, "notes": ["The reference energies of O₂, F₂, Cl₂ and each metal with a U, and most values of U, were fitted to measured formation enthalpies, which may have included this crystal's."], "values": {"formation energy": -1.039}, "minus_measured": {"formation energy": 0.014}, "volume_above_measured_percent": -1.9, "magnetic_order": "antiferromagnetic", "vCPU_hours": 0.47, "longest_run": "Our DFT code, r²SCAN+U+rVV10 relaxation (3 atoms, 196 k-points, spin-polarised, 2 steps): 44 s on 4 vCPUs (Intel Xeon)"}], "hybrid functionals": [{"method": "B3LYP", "program": "our DFT code", "caution": "Some of these results are doubtful; see the notes after them.", "values": {"formation energy": -1.187}, "minus_measured": {"formation energy": -0.134}, "volume_above_measured_percent": 53.2, "magnetic_order": "antiferromagnetic, undecided", "vCPU_hours": 4.5, "longest_run": "Our DFT code, B3LYP relaxation (6 atoms, 49 k-points, spin-polarised, 20 steps): 7.3 min on 16 vCPUs (AMD EPYC)"}, {"method": "HSE06", "program": "our DFT code", "values": {"formation energy": -1.267}, "minus_measured": {"formation energy": -0.214}, "volume_above_measured_percent": 15.0, "magnetic_order": "antiferromagnetic, undecided", "vCPU_hours": 2.7, "longest_run": "Our DFT code, HSE06 relaxation (6 atoms, 49 k-points, spin-polarised, 10 steps): 3.5 min on 16 vCPUs (AMD EPYC)", "notes_on_the_results": {"notes": ["Its formation energy is from fcc Ni (space group Fm-3m, antiferromagnetic in the lowest state that our search found in HSE06, unlike the real metal) and Cl₂ molecules."]}}, {"method": "HSE06+D3", "program": "our DFT code", "caution": "Some of these results are doubtful; see the notes after them.", "values": {"formation energy": -1.316}, "minus_measured": {"formation energy": -0.263}, "volume_above_measured_percent": -3.6, "magnetic_order": "antiferromagnetic", "vCPU_hours": 1.8, "longest_run": "Our DFT code, HSE06+D3 relaxation (6 atoms, 49 k-points, spin-polarised, 4 steps): 1.7 min on 16 vCPUs (AMD EPYC)", "notes_on_the_results": {"notes": ["D3's coefficients change steeply with this crystal's size, which may have given it a false cell, energy, modulus or magnetic order."]}}, {"method": "HSEsol", "program": "our DFT code", "values": {"formation energy": -1.25}, "minus_measured": {"formation energy": -0.197}, "volume_above_measured_percent": 4.1, "magnetic_order": "antiferromagnetic, undecided", "vCPU_hours": 1.9, "longest_run": "Our DFT code, HSEsol relaxation (6 atoms, 49 k-points, spin-polarised, 8 steps): 2.2 min on 16 vCPUs (AMD EPYC)"}, {"method": "PBE0", "program": "our DFT code", "values": {"formation energy": -1.276}, "minus_measured": {"formation energy": -0.223}, "volume_above_measured_percent": 14.8, "magnetic_order": "antiferromagnetic, undecided", "vCPU_hours": 3.1, "longest_run": "Our DFT code, PBE0 relaxation (6 atoms, 49 k-points, spin-polarised, 10 steps): 4.1 min on 16 vCPUs (AMD EPYC)", "notes_on_the_results": {"notes": ["Its formation energy is from fcc Ni (space group Fm-3m, antiferromagnetic in the lowest state that our search found in PBE0, unlike the real metal) and Cl₂ molecules."]}}, {"method": "r²SCAN0", "program": "our DFT code", "values": {"formation energy": -1.558}, "minus_measured": {"formation energy": -0.505}, "volume_above_measured_percent": 4.2, "magnetic_order": "antiferromagnetic, undecided", "vCPU_hours": 1.6, "longest_run": "Our DFT code, r²SCAN0 relaxation (3 atoms, 98 k-points, spin-polarised, 4 steps): 97 s on 16 vCPUs (Intel Xeon)", "notes_on_the_results": {"notes": ["Its formation energy is from fcc Ni (space group Fm-3m, antiferromagnetic in the lowest state that our search found in r²SCAN0, unlike the real metal) and Cl₂ molecules."]}}, {"method": "r²SCANh", "program": "our DFT code", "values": {"formation energy": -1.286}, "minus_measured": {"formation energy": -0.233}, "volume_above_measured_percent": 3.2, "magnetic_order": "antiferromagnetic, undecided", "vCPU_hours": 1.4, "longest_run": "Our DFT code, r²SCANh relaxation (6 atoms, 49 k-points, spin-polarised, 4 steps): 65 s on 16 vCPUs (AMD EPYC)"}], "the RPA": [{"method": "RPA", "program": "VASP 6.6.1", "structure_from": "r²SCAN+U+rVV10", "magnetic_order_of_its_ground_state": "antiferromagnetic", "qualified_as": {"formation energy": "from ferromagnetic fcc Ni and Cl₂ molecules"}, "uncertainty_of_the_calculation": {"formation energy": 0.04, "cohesive energy": 0.21}, "notes": ["In our tests on six magnetic compounds with O, S or F and no f element, VASP's RPA missed the measured formation enthalpies by 0.05 eV per atom on average (r²SCAN by 0.08), and bound NiO 0.12 too weakly.", "The RPA's orbitals, r²SCAN's and not PBEsol's, were chosen here partly because they matched measured energies and volumes slightly better, in tests that may have included this crystal."], "values": {"formation energy": -0.97, "cohesive energy": 3.17}, "minus_measured": {"formation energy": 0.08, "cohesive energy": -0.21}}]}, "without_a_value": [{"methods": ["AM05 in VASP"], "why": "It ran, and gave no value of this that we count. Its report says: Elemental Cl couldn't be calculated in AM05, so there is no formation energy."}, {"methods": ["SCAN in VASP"], "why": "Our set-up doesn't run it."}, {"methods": ["OFR2 in VASP"], "why": "Our set-up doesn't run it."}, {"methods": ["AFQMC on cohesion"], "why": "Our set-up doesn't run it: This set-up of AFQMC has no energy for a free atom of Ni."}, {"methods": ["diffusion Monte Carlo on cohesion"], "why": "Our set-up doesn't run it: As it's set up here, diffusion Monte Carlo takes only an insulator without moments, and this crystal isn't one."}], "notes_on_the_results": {"notes_on_several_methods": [{"methods": ["BLYP", "revPBE", "RPBE", "revTPSS", "B3LYP"], "note": "Its relaxation moved far from the starting structure, so its bonding may differ from the real crystal's."}, {"methods": ["BLYP", "revPBE", "RPBE", "revTPSS", "PBE+U", "B3LYP"], "note": "Its layers, chains or molecules are all but unbound in this functional, so its volume probably depends on where the relaxation stopped."}]}}